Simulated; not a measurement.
{"formula": "Mg2Si", "space_group": "Fm-3m", "property": "stiffness", "units": {"bulk modulus": "GPa", "isotropic shear modulus": "GPa", "elastic constant C₁₁": "GPa", "elastic constant C₁₂": "GPa", "elastic constant C₄₄": "GPa", "hardness": "GPa"}, "notes": ["Crystals usually soften as they warm, so a modulus that is measured at room temperature tends to lie below the true one at 0 K.", "A hardness depends on the load, and on the sample's defects and grain size.", "The starting structure is a measured one from the Crystallography Open Database, with 3 atoms in the primitive cell.", "A method without structure_from relaxed the crystal itself. Its time sums all of its runs on this crystal, with any search of magnetic orders. A method with structure_from starts from that ground state, whose runs its time leaves out, and so does one with relaxed_again_from, which then relaxes the crystal by its own method. Runs on elements and free atoms, which many crystals share, are mostly left out too. Machines differ, so like runs' times can differ severalfold. K-points are counted before symmetry."], "measured": [{"quantity": "bulk modulus", "value": 55, "source": "quoted by Jin et al., RSC Advances, 2016"}, {"quantity": "isotropic shear modulus", "value": 47.6, "source": "quoted by Jin et al., RSC Advances, 2016"}, {"quantity": "elastic constant C₁₁", "value": 121, "source": "quoted by Jin et al., RSC Advances, 2016"}, {"quantity": "elastic constant C₁₂", "value": 22, "source": "quoted by Jin et al., RSC Advances, 2016"}, {"quantity": "elastic constant C₄₄", "value": 46.4, "source": "quoted by Jin et al., RSC Advances, 2016"}, {"quantity": "hardness", "value": 5.3, "conditions": "a Vickers hardness, under 2.95 to 9.81 N, at room temperature, by indentation, on a sintered polycrystal", "source": "Schmidt, thesis, 2014"}], "calculated": {"learned potentials": [{"method": "PET-MAD, Reuss's bound at 300 K, on a structure that the potential relaxed and DFT didn't", "program": "the learned potential PET-MAD", "relaxed_again_from": "r²SCAN", "calculation": "quasi-harmonic phonons in a learned potential", "values": {"bulk modulus": 54.4}, "details": {"bulk modulus": "and 59.1 at 0 K without vibrations"}, "minus_measured": {"bulk modulus": -0.6}, "vCPU_hours": 0.052, "longest_run": "The learned potential PET-MAD, relaxation, and quasi-harmonic phonons in supercells (3-atom unit cell): 35 s on 4 vCPUs (AMD EPYC)"}, {"method": "PET-OMAD, Reuss's bound at 300 K, on a structure that the potential relaxed and DFT didn't", "program": "the learned potential PET-OMAD", "relaxed_again_from": "r²SCAN", "calculation": "quasi-harmonic phonons in a learned potential", "values": {"bulk modulus": 51.8}, "details": {"bulk modulus": "and 54.0 at 0 K without vibrations"}, "minus_measured": {"bulk modulus": -3.2}, "vCPU_hours": 0.044, "longest_run": "The learned potential PET-OMAD, relaxation, and quasi-harmonic phonons in supercells (3-atom unit cell): 30 s on 4 vCPUs (AMD EPYC)"}, {"method": "PET-OMat, Reuss's bound at 300 K, on a structure that the potential relaxed and DFT didn't", "program": "the learned potential PET-OMat", "relaxed_again_from": "r²SCAN", "calculation": "quasi-harmonic phonons in a learned potential", "values": {"bulk modulus": 51.6}, "details": {"bulk modulus": "and 51.0 at 0 K without vibrations"}, "minus_measured": {"bulk modulus": -3.4}, "vCPU_hours": 0.044, "longest_run": "The learned potential PET-OMat, relaxation, and quasi-harmonic phonons in supercells (3-atom unit cell): 30 s on 4 vCPUs (AMD EPYC)"}], "the local density approximation": [{"method": "LDA", "program": "our DFT code", "structure_from": "LDA", "calculation": "small strains", "values": {"bulk modulus": 59.1, "isotropic shear modulus": 49.1, "elastic constant C₁₁": 124, "elastic constant C₁₂": 26.5, "elastic constant C₄₄": 49.2}, "minus_measured": {"bulk modulus": 4.1, "isotropic shear modulus": 1.5, "elastic constant C₁₁": 3, "elastic constant C₁₂": 4.5, "elastic constant C₄₄": 2.8}, "vCPU_hours": 0.17, "longest_run": "Our DFT code, LDA relaxation in a fixed cell for the elastic constants (3 atoms, 17×17×17 k-mesh, 3 steps): 32 s on 16 vCPUs (Intel Xeon)"}], "GGAs": [{"method": "AM05", "program": "VASP 6.6.1", "structure_from": "AM05", "calculation": "small strains", "values": {"bulk modulus": 55.1, "isotropic shear modulus": 46.6, "elastic constant C₁₁": 118, "elastic constant C₁₂": 23.7, "elastic constant C₄₄": 46.3}, "minus_measured": {"bulk modulus": 0.1, "isotropic shear modulus": -1.0, "elastic constant C₁₁": -3, "elastic constant C₁₂": 1.7, "elastic constant C₄₄": -0.1}}, {"method": "BLYP", "program": "our DFT code", "structure_from": "BLYP", "calculation": "small strains", "values": {"bulk modulus": 49.8, "isotropic shear modulus": 43.8, "elastic constant C₁₁": 111, "elastic constant C₁₂": 19.1, "elastic constant C₄₄": 42.4}, "minus_measured": {"bulk modulus": -5.2, "isotropic shear modulus": -3.8, "elastic constant C₁₁": -10, "elastic constant C₁₂": -2.9, "elastic constant C₄₄": -4.0}, "vCPU_hours": 0.049, "longest_run": "Our DFT code, BLYP relaxation in a fixed cell for the elastic constants (3 atoms, 16×16×16 k-mesh, 3 steps): 6 s on 16 vCPUs (Intel Xeon)"}, {"method": "PBE", "program": "our DFT code", "structure_from": "PBE", "calculation": "small strains", "values": {"bulk modulus": 54.1, "isotropic shear modulus": 45.6, "elastic constant C₁₁": 116, "elastic constant C₁₂": 23.1, "elastic constant C₄₄": 45.0}, "minus_measured": {"bulk modulus": -0.9, "isotropic shear modulus": -2.0, "elastic constant C₁₁": -5, "elastic constant C₁₂": 1.1, "elastic constant C₄₄": -1.4}, "vCPU_hours": 0.12, "longest_run": "Our DFT code, PBE relaxation in a fixed cell for the elastic constants (3 atoms, 16×16×16 k-mesh, 3 steps): 20 s on 16 vCPUs (Intel Xeon)"}, {"method": "PBEsol", "program": "our DFT code", "structure_from": "PBEsol", "calculation": "small strains", "values": {"bulk modulus": 56.2, "isotropic shear modulus": 46.8, "elastic constant C₁₁": 119, "elastic constant C₁₂": 24.6, "elastic constant C₄₄": 46.5}, "minus_measured": {"bulk modulus": 1.2, "isotropic shear modulus": -0.8, "elastic constant C₁₁": -2, "elastic constant C₁₂": 2.6, "elastic constant C₄₄": 0.1}, "vCPU_hours": 0.17, "longest_run": "Our DFT code, PBEsol relaxation in a fixed cell for the elastic constants (3 atoms, 17×17×17 k-mesh, 3 steps): 20 s on 16 vCPUs (Intel Xeon)"}, {"method": "PBEsol, Reuss's bound at 300 K, on the crystal relaxed again in that", "program": "Our DFT code; the learned potential PET-OMAD; the learned potential PET-MAD; the learned potential PET-OMat", "relaxed_again_from": "r²SCAN", "calculation": "quasi-harmonic phonons", "notes": ["Learned potentials only chose its wavevectors and screened its stability."], "values": {"bulk modulus": 52.9}, "details": {"bulk modulus": "and 55.9 at 0 K without vibrations"}, "minus_measured": {"bulk modulus": -2.1}, "vCPU_hours": 0.29, "longest_run": "Our DFT code, PBEsol single point (12 atoms, 128 k-points): 15 s on 4 vCPUs (Intel Xeon)"}, {"method": "revPBE", "program": "our DFT code", "structure_from": "revPBE", "calculation": "small strains", "values": {"bulk modulus": 52.0, "isotropic shear modulus": 44.3, "elastic constant C₁₁": 113, "elastic constant C₁₂": 21.3, "elastic constant C₄₄": 43.3}, "minus_measured": {"bulk modulus": -3.0, "isotropic shear modulus": -3.3, "elastic constant C₁₁": -8, "elastic constant C₁₂": -0.7, "elastic constant C₄₄": -3.1}, "vCPU_hours": 0.08, "longest_run": "Our DFT code, revPBE relaxation in a fixed cell for the elastic constants (3 atoms, 16×16×16 k-mesh, 3 steps): 13 s on 16 vCPUs (Intel Xeon)"}, {"method": "RPBE", "program": "our DFT code", "structure_from": "RPBE", "calculation": "small strains", "values": {"bulk modulus": 51.7, "isotropic shear modulus": 44.1, "elastic constant C₁₁": 113, "elastic constant C₁₂": 21.2, "elastic constant C₄₄": 43.0}, "minus_measured": {"bulk modulus": -3.3, "isotropic shear modulus": -3.5, "elastic constant C₁₁": -8, "elastic constant C₁₂": -0.8, "elastic constant C₄₄": -3.4}, "vCPU_hours": 0.044, "longest_run": "Our DFT code, RPBE relaxation in a fixed cell for the elastic constants (3 atoms, 16×16×16 k-mesh, 3 steps): 5 s on 16 vCPUs (Intel Xeon)"}], "GGAs with dispersion forces": [{"method": "BEEF-vdW", "program": "VASP 6.6.1", "structure_from": "BEEF-vdW", "calculation": "small strains", "values": {"bulk modulus": 51.2, "isotropic shear modulus": 47.7, "elastic constant C₁₁": 114, "elastic constant C₁₂": 19.9, "elastic constant C₄₄": 48.1}, "minus_measured": {"bulk modulus": -3.8, "isotropic shear modulus": 0.1, "elastic constant C₁₁": -7, "elastic constant C₁₂": -2.1, "elastic constant C₄₄": 1.7}}, {"method": "optB86b-vdW", "program": "VASP 6.6.1", "structure_from": "optB86b-vdW", "calculation": "small strains", "values": {"bulk modulus": 54.6, "isotropic shear modulus": 46.5, "elastic constant C₁₁": 117, "elastic constant C₁₂": 23.3, "elastic constant C₄₄": 46.1}, "minus_measured": {"bulk modulus": -0.4, "isotropic shear modulus": -1.1, "elastic constant C₁₁": -4, "elastic constant C₁₂": 1.3, "elastic constant C₄₄": -0.3}}, {"method": "optB88-vdW", "program": "VASP 6.6.1", "structure_from": "optB88-vdW", "calculation": "small strains", "values": {"bulk modulus": 54.0, "isotropic shear modulus": 46.0, "elastic constant C₁₁": 117, "elastic constant C₁₂": 22.7, "elastic constant C₄₄": 45.4}, "minus_measured": {"bulk modulus": -1.0, "isotropic shear modulus": -1.6, "elastic constant C₁₁": -4, "elastic constant C₁₂": 0.7, "elastic constant C₄₄": -1.0}}, {"method": "PBE+D3", "program": "our DFT code", "structure_from": "PBE+D3", "calculation": "small strains", "values": {"bulk modulus": 58.8, "isotropic shear modulus": 49.5, "elastic constant C₁₁": 124, "elastic constant C₁₂": 26.0, "elastic constant C₄₄": 49.6}, "minus_measured": {"bulk modulus": 3.8, "isotropic shear modulus": 1.9, "elastic constant C₁₁": 3, "elastic constant C₁₂": 4.0, "elastic constant C₄₄": 3.2}, "vCPU_hours": 0.1, "longest_run": "Our DFT code, PBE+D3 relaxation in a fixed cell for the elastic constants (3 atoms, 17×17×17 k-mesh, 3 steps): 16 s on 16 vCPUs (Intel Xeon)"}, {"method": "rev-vdW-DF2", "program": "VASP 6.6.1", "structure_from": "rev-vdW-DF2", "calculation": "small strains", "values": {"bulk modulus": 54.6, "isotropic shear modulus": 45.9, "elastic constant C₁₁": 116, "elastic constant C₁₂": 23.6, "elastic constant C₄₄": 45.4}, "minus_measured": {"bulk modulus": -0.4, "isotropic shear modulus": -1.7, "elastic constant C₁₁": -5, "elastic constant C₁₂": 1.6, "elastic constant C₄₄": -1.0}}, {"method": "revPBE+D3", "program": "our DFT code", "structure_from": "revPBE+D3", "calculation": "small strains", "values": {"bulk modulus": 60.9, "isotropic shear modulus": 51.6, "elastic constant C₁₁": 129, "elastic constant C₁₂": 27.0, "elastic constant C₄₄": 52.0}, "minus_measured": {"bulk modulus": 5.9, "isotropic shear modulus": 4.0, "elastic constant C₁₁": 8, "elastic constant C₁₂": 5.0, "elastic constant C₄₄": 5.6}, "vCPU_hours": 0.049, "longest_run": "Our DFT code, revPBE+D3 relaxation in a fixed cell for the elastic constants (3 atoms, 17×17×17 k-mesh, 3 steps): 6 s on 16 vCPUs (Intel Xeon)"}, {"method": "rVV10", "program": "VASP 6.6.1", "structure_from": "rVV10", "calculation": "small strains", "values": {"bulk modulus": 53.3, "isotropic shear modulus": 45.1, "elastic constant C₁₁": 114, "elastic constant C₁₂": 22.8, "elastic constant C₄₄": 44.7}, "minus_measured": {"bulk modulus": -1.7, "isotropic shear modulus": -2.5, "elastic constant C₁₁": -7, "elastic constant C₁₂": 0.8, "elastic constant C₄₄": -1.7}}, {"method": "vdW-DF-cx", "program": "VASP 6.6.1", "structure_from": "vdW-DF-cx", "calculation": "small strains", "values": {"bulk modulus": 54.2, "isotropic shear modulus": 46.1, "elastic constant C₁₁": 117, "elastic constant C₁₂": 22.9, "elastic constant C₄₄": 45.6}, "minus_measured": {"bulk modulus": -0.8, "isotropic shear modulus": -1.5, "elastic constant C₁₁": -4, "elastic constant C₁₂": 0.9, "elastic constant C₄₄": -0.8}}, {"method": "vdW-DF2", "program": "VASP 6.6.1", "structure_from": "vdW-DF2", "calculation": "small strains", "values": {"bulk modulus": 49.5, "isotropic shear modulus": 43.2, "elastic constant C₁₁": 109, "elastic constant C₁₂": 19.7, "elastic constant C₄₄": 42.2}, "minus_measured": {"bulk modulus": -5.5, "isotropic shear modulus": -4.4, "elastic constant C₁₁": -12, "elastic constant C₁₂": -2.3, "elastic constant C₄₄": -4.2}}, {"method": "vdW-DF3-opt2", "program": "VASP 6.6.1", "structure_from": "vdW-DF3-opt2", "calculation": "small strains", "values": {"bulk modulus": 55.0, "isotropic shear modulus": 46.1, "elastic constant C₁₁": 117, "elastic constant C₁₂": 23.9, "elastic constant C₄₄": 45.7}, "minus_measured": {"bulk modulus": 0.0, "isotropic shear modulus": -1.5, "elastic constant C₁₁": -4, "elastic constant C₁₂": 1.9, "elastic constant C₄₄": -0.7}}], "meta-GGAs": [{"method": "LAK", "program": "VASP 6.6.1", "structure_from": "LAK", "calculation": "small strains", "values": {"bulk modulus": 61.8, "isotropic shear modulus": 55.3, "elastic constant C₁₁": 136, "elastic constant C₁₂": 24.7, "elastic constant C₄₄": 55.1}, "minus_measured": {"bulk modulus": 6.8, "isotropic shear modulus": 7.7, "elastic constant C₁₁": 15, "elastic constant C₁₂": 2.7, "elastic constant C₄₄": 8.7}}, {"method": "MS2", "program": "VASP 6.6.1", "structure_from": "MS2", "calculation": "small strains", "values": {"bulk modulus": 60.3, "isotropic shear modulus": 51.1, "elastic constant C₁₁": 129, "elastic constant C₁₂": 26.1, "elastic constant C₄₄": 51.0}, "minus_measured": {"bulk modulus": 5.3, "isotropic shear modulus": 3.5, "elastic constant C₁₁": 8, "elastic constant C₁₂": 4.1, "elastic constant C₄₄": 4.6}}, {"method": "OFR2", "program": "VASP 6.6.1", "structure_from": "OFR2", "calculation": "small strains", "values": {"bulk modulus": 59.4, "isotropic shear modulus": 49.7, "elastic constant C₁₁": 126, "elastic constant C₁₂": 25.8, "elastic constant C₄₄": 49.2}, "minus_measured": {"bulk modulus": 4.4, "isotropic shear modulus": 2.1, "elastic constant C₁₁": 5, "elastic constant C₁₂": 3.8, "elastic constant C₄₄": 2.8}}, {"method": "revTPSS", "program": "VASP 6.6.1", "structure_from": "revTPSS", "calculation": "small strains", "values": {"bulk modulus": 56.4, "isotropic shear modulus": 46.7, "elastic constant C₁₁": 119, "elastic constant C₁₂": 24.9, "elastic constant C₄₄": 46.4}, "minus_measured": {"bulk modulus": 1.4, "isotropic shear modulus": -0.9, "elastic constant C₁₁": -2, "elastic constant C₁₂": 2.9, "elastic constant C₄₄": 0.0}}, {"method": "r²SCAN", "program": "our DFT code", "structure_from": "r²SCAN", "calculation": "small strains", "values": {"bulk modulus": 58.2, "isotropic shear modulus": 51.1, "elastic constant C₁₁": 128, "elastic constant C₁₂": 23.3, "elastic constant C₄₄": 50.3}, "minus_measured": {"bulk modulus": 3.2, "isotropic shear modulus": 3.5, "elastic constant C₁₁": 7, "elastic constant C₁₂": 1.3, "elastic constant C₄₄": 3.9}, "vCPU_hours": 0.02, "longest_run": "Our DFT code, r²SCAN relaxation in a fixed cell for the elastic constants (3 atoms, 9×9×9 k-mesh, 3 steps): 10 s on 4 vCPUs (Intel Xeon)"}, {"method": "r²SCAN", "program": "VASP 6.6.1", "structure_from": "r²SCAN", "calculation": "small strains", "values": {"bulk modulus": 59.1, "isotropic shear modulus": 51.8, "elastic constant C₁₁": 130, "elastic constant C₁₂": 23.9, "elastic constant C₄₄": 51.0}, "minus_measured": {"bulk modulus": 4.1, "isotropic shear modulus": 4.2, "elastic constant C₁₁": 9, "elastic constant C₁₂": 1.9, "elastic constant C₄₄": 4.6}}, {"method": "r²SCAN+D3", "program": "our DFT code", "structure_from": "r²SCAN+D3", "calculation": "small strains", "values": {"bulk modulus": 60.5, "isotropic shear modulus": 53.1, "elastic constant C₁₁": 132, "elastic constant C₁₂": 24.7, "elastic constant C₄₄": 52.7}, "minus_measured": {"bulk modulus": 5.5, "isotropic shear modulus": 5.5, "elastic constant C₁₁": 11, "elastic constant C₁₂": 2.7, "elastic constant C₄₄": 6.3}, "vCPU_hours": 0.056, "longest_run": "Our DFT code, r²SCAN+D3 relaxation in a fixed cell for the elastic constants (3 atoms, 9×9×9 k-mesh, 3 steps): 26 s on 4 vCPUs (Intel Xeon)"}, {"method": "r²SCAN+D4", "program": "our DFT code", "structure_from": "r²SCAN+D4", "calculation": "small strains", "values": {"bulk modulus": 59.5, "isotropic shear modulus": 52.2, "elastic constant C₁₁": 130, "elastic constant C₁₂": 24.0, "elastic constant C₄₄": 51.5}, "minus_measured": {"bulk modulus": 4.5, "isotropic shear modulus": 4.6, "elastic constant C₁₁": 9, "elastic constant C₁₂": 2.0, "elastic constant C₄₄": 5.1}, "vCPU_hours": 0.022, "longest_run": "Our DFT code, r²SCAN+D4 relaxation in a fixed cell for the elastic constants (3 atoms, 9×9×9 k-mesh, 3 steps): 10 s on 4 vCPUs (Intel Xeon)"}, {"method": "r²SCAN+rVV10", "program": "our DFT code", "structure_from": "r²SCAN+rVV10", "calculation": "small strains", "values": {"bulk modulus": 59.0, "isotropic shear modulus": 51.5, "elastic constant C₁₁": 129, "elastic constant C₁₂": 23.9, "elastic constant C₄₄": 50.9}, "minus_measured": {"bulk modulus": 4.0, "isotropic shear modulus": 3.9, "elastic constant C₁₁": 8, "elastic constant C₁₂": 1.9, "elastic constant C₄₄": 4.5}, "vCPU_hours": 0.4, "longest_run": "Our DFT code, r²SCAN+rVV10 relaxation in a fixed cell for the elastic constants (3 atoms, 17×17×17 k-mesh, 3 steps): 76 s on 16 vCPUs (Intel Xeon)"}, {"method": "r²SCAN, Reuss's bound at 300 K", "program": "Our DFT code; the learned potential PET-OMAD; the learned potential PET-MAD; the learned potential PET-OMat", "structure_from": "r²SCAN", "calculation": "quasi-harmonic phonons", "notes": ["Learned potentials only chose its wavevectors and screened its stability."], "values": {"bulk modulus": 55.3}, "details": {"bulk modulus": "and 58.2 at 0 K without vibrations"}, "minus_measured": {"bulk modulus": 0.3}, "vCPU_hours": 0.72, "longest_run": "Our DFT code, r²SCAN single point (12 atoms, 216 k-points): 15 s on 16 vCPUs (Intel Xeon)"}, {"method": "SCAN", "program": "VASP 6.6.1", "structure_from": "SCAN", "calculation": "small strains", "values": {"bulk modulus": 59.6, "isotropic shear modulus": 52.3, "elastic constant C₁₁": 131, "elastic constant C₁₂": 24.1, "elastic constant C₄₄": 51.6}, "minus_measured": {"bulk modulus": 4.6, "isotropic shear modulus": 4.7, "elastic constant C₁₁": 10, "elastic constant C₁₂": 2.1, "elastic constant C₄₄": 5.2}}], "hybrid functionals": [{"method": "B3LYP", "program": "our DFT code", "structure_from": "B3LYP", "calculation": "small strains in a hybrid", "notes": ["Our DFT code strained the relaxed crystal in B3LYP. Its stresses are corrected for a coarse k-mesh by runs of r²SCAN."], "values": {"bulk modulus": 55.2, "isotropic shear modulus": 49.0, "elastic constant C₁₁": 124, "elastic constant C₁₂": 20.9, "elastic constant C₄₄": 47.4}, "minus_measured": {"bulk modulus": 0.2, "isotropic shear modulus": 1.4, "elastic constant C₁₁": 3, "elastic constant C₁₂": -1.1, "elastic constant C₄₄": 1.0}, "vCPU_hours": 0.45, "longest_run": "Our DFT code, B3LYP relaxation in a fixed cell for the elastic constants (3 atoms, 5×5×5 k-mesh, 3 steps): 52 s on 16 vCPUs (AMD EPYC)"}, {"method": "HSE06", "program": "our DFT code", "structure_from": "HSE06", "calculation": "small strains in HSE06", "notes": ["Our DFT code strained the relaxed crystal in HSE06. Its stresses are corrected for a coarse k-mesh by runs of r²SCAN."], "values": {"bulk modulus": 57.9, "isotropic shear modulus": 49.9, "elastic constant C₁₁": 126, "elastic constant C₁₂": 23.7, "elastic constant C₄₄": 48.9}, "minus_measured": {"bulk modulus": 2.9, "isotropic shear modulus": 2.3, "elastic constant C₁₁": 5, "elastic constant C₁₂": 1.7, "elastic constant C₄₄": 2.5}, "vCPU_hours": 0.18, "longest_run": "Our DFT code, r²SCAN relaxation in a fixed cell for the elastic constants (3 atoms, 17×17×17 k-mesh, 3 steps): 13 s on 16 vCPUs (Intel Xeon)"}, {"method": "HSE06+D3", "program": "our DFT code", "structure_from": "HSE06+D3", "calculation": "small strains in HSE06", "notes": ["Our DFT code strained the relaxed crystal in HSE06+D3. Its stresses are corrected for a coarse k-mesh by runs of r²SCAN+rVV10."], "values": {"bulk modulus": 64.0, "isotropic shear modulus": 55.0, "elastic constant C₁₁": 137, "elastic constant C₁₂": 27.5, "elastic constant C₄₄": 55.3}, "minus_measured": {"bulk modulus": 9.0, "isotropic shear modulus": 7.4, "elastic constant C₁₁": 16, "elastic constant C₁₂": 5.5, "elastic constant C₄₄": 8.9}, "vCPU_hours": 0.65, "longest_run": "Our DFT code, r²SCAN+rVV10 relaxation in a fixed cell for the elastic constants (3 atoms, 17×17×17 k-mesh, 3 steps): 50 s on 16 vCPUs (Intel Xeon)"}, {"method": "HSEsol", "program": "our DFT code", "structure_from": "HSEsol", "calculation": "small strains in a hybrid", "notes": ["Our DFT code strained the relaxed crystal in HSEsol. Its stresses are corrected for a coarse k-mesh by runs of r²SCAN."], "values": {"bulk modulus": 59.2, "isotropic shear modulus": 50.7, "elastic constant C₁₁": 128, "elastic constant C₁₂": 24.5, "elastic constant C₄₄": 49.9}, "minus_measured": {"bulk modulus": 4.2, "isotropic shear modulus": 3.1, "elastic constant C₁₁": 7, "elastic constant C₁₂": 2.5, "elastic constant C₄₄": 3.5}, "vCPU_hours": 0.22, "longest_run": "Our DFT code, r²SCAN relaxation in a fixed cell for the elastic constants (3 atoms, 17×17×17 k-mesh, 3 steps): 15 s on 16 vCPUs (Intel Xeon)"}, {"method": "PBE0", "program": "our DFT code", "structure_from": "PBE0", "calculation": "small strains in a hybrid", "notes": ["Our DFT code strained the relaxed crystal in PBE0. Its stresses are corrected for a coarse k-mesh by runs of r²SCAN."], "values": {"bulk modulus": 58.8, "isotropic shear modulus": 50.6, "elastic constant C₁₁": 128, "elastic constant C₁₂": 24.1, "elastic constant C₄₄": 49.7}, "minus_measured": {"bulk modulus": 3.8, "isotropic shear modulus": 3.0, "elastic constant C₁₁": 7, "elastic constant C₁₂": 2.1, "elastic constant C₄₄": 3.3}, "vCPU_hours": 0.22, "longest_run": "Our DFT code, r²SCAN relaxation in a fixed cell for the elastic constants (3 atoms, 17×17×17 k-mesh, 3 steps): 15 s on 16 vCPUs (Intel Xeon)"}, {"method": "r²SCAN0", "program": "our DFT code", "structure_from": "r²SCAN0", "calculation": "small strains in a hybrid", "notes": ["Our DFT code strained the relaxed crystal in r²SCAN0. Its stresses are corrected for a coarse k-mesh by runs of r²SCAN."], "values": {"bulk modulus": 60.1, "isotropic shear modulus": 53.4, "elastic constant C₁₁": 134, "elastic constant C₁₂": 23.4, "elastic constant C₄₄": 52.3}, "minus_measured": {"bulk modulus": 5.1, "isotropic shear modulus": 5.8, "elastic constant C₁₁": 13, "elastic constant C₁₂": 1.4, "elastic constant C₄₄": 5.9}, "vCPU_hours": 0.53, "longest_run": "Our DFT code, r²SCAN0 relaxation in a fixed cell for the elastic constants (3 atoms, 5×5×5 k-mesh, 3 steps): 64 s on 16 vCPUs (AMD EPYC)"}, {"method": "r²SCANh", "program": "our DFT code", "structure_from": "r²SCANh", "calculation": "small strains in a hybrid", "notes": ["Our DFT code strained the relaxed crystal in r²SCANh. Its stresses are corrected for a coarse k-mesh by runs of r²SCAN."], "values": {"bulk modulus": 59.2, "isotropic shear modulus": 52.3, "elastic constant C₁₁": 131, "elastic constant C₁₂": 23.4, "elastic constant C₄₄": 51.5}, "minus_measured": {"bulk modulus": 4.2, "isotropic shear modulus": 4.7, "elastic constant C₁₁": 10, "elastic constant C₁₂": 1.4, "elastic constant C₄₄": 5.1}, "vCPU_hours": 0.29, "longest_run": "Our DFT code, r²SCANh relaxation in a fixed cell for the elastic constants (3 atoms, 5×5×5 k-mesh, 2 steps): 17 s on 16 vCPUs (AMD EPYC)"}], "the RPA": [{"method": "RPA", "program": "VASP 6.6.1; our DFT code", "structure_from": "r²SCAN", "calculation": "the RPA on the bulk modulus", "uncertainty_of_the_calculation": {"bulk modulus": 4.1}, "values": {"bulk modulus": 56.8}, "minus_measured": {"bulk modulus": 1.8}}], "quantum Monte Carlo and coupled clusters": [{"method": "AFQMC, under hydrostatic pressure", "program": "Our DFT code; VASP 6.6.1", "structure_from": "r²SCAN", "calculation": "AFQMC on the volume", "qualified_as": {"bulk modulus": "in a supercell of 12 atoms, carried to the infinite crystal by the RPA"}, "uncertainty_of_the_calculation": {"bulk modulus": 5.0}, "notes": ["Our DFT code calculated the energy by auxiliary-field quantum Monte Carlo (AFQMC) at 19.20, 21.22 and 23.45 Å³ per atom, in a supercell of 12 atoms at one k-point, with a basis made from PBEsol's orbitals. VASP carried it to the infinite crystal by the random-phase approximation (RPA) on Hartree–Fock orbitals."], "values": {"bulk modulus": 56.9}, "minus_measured": {"bulk modulus": 1.9}}]}}